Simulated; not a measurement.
{"formula": "GdIn3", "space_group": "Pm-3m", "property": "magnetic order and moments", "units": {}, "notes": ["A real order can be non-collinear, or repeat over a longer distance than any of the few arrangements that are calculated.", "A calculated order is given here only by its sort, so an antiferromagnetic one may have another pattern than the measured one.", "The starting structure is a calculated one from the Materials Project, with 4 atoms in the primitive cell.", "Each ground state has the lowest of a few collinear magnetic orders, which needn't be the real crystal's.", "A method without structure_from relaxed the crystal itself. Its time sums all of its runs on this crystal, with any search of magnetic orders. A method with structure_from starts from that ground state, whose runs its time leaves out, and so does one with relaxed_again_from, which then relaxes the crystal by its own method. Runs on elements and free atoms, which many crystals share, are mostly left out too. Machines differ, so like runs' times can differ severalfold. K-points are counted before symmetry."], "measured": [{"quantity": "magnetic order", "value": "antiferromagnetic", "conditions": "down to 2 K, by magnetic susceptibility, on a single crystal, in a C-type pattern, as reported earlier", "source": "Kumar et al., arXiv:2612.11246, 2026"}], "calculated": {"the local density approximation": [{"method": "LDA, among collinear orders", "program": "our DFT code", "values": {"magnetic order": "antiferromagnetic"}, "vCPU_hours": 0.24, "longest_run": "Our DFT code, LDA single point with band energies (8 atoms, 1,728 k-points, bands at 126 k-points, spin-polarised): 21 s on 16 vCPUs (Intel Xeon)"}], "GGAs": [{"method": "AM05, among collinear orders", "program": "VASP 6.6.1", "values": {"magnetic order": "antiferromagnetic"}}, {"method": "BLYP, among collinear orders", "program": "our DFT code", "values": {"magnetic order": "antiferromagnetic"}, "vCPU_hours": 0.23, "longest_run": "Our DFT code, BLYP single point with band energies (8 atoms, 1,024 k-points, bands at 121 k-points, spin-polarised): 21 s on 16 vCPUs (AMD EPYC)"}, {"method": "PBE, among collinear orders", "program": "VASP 6.6.1", "values": {"magnetic order": "antiferromagnetic"}}, {"method": "PBE, among collinear orders", "program": "our DFT code", "values": {"magnetic order": "antiferromagnetic"}, "vCPU_hours": 0.25, "longest_run": "Our DFT code, PBE single point (8 atoms, 1,000 k-points, spin-polarised): 26 s on 16 vCPUs (Intel Xeon)"}, {"method": "PBEsol, among collinear orders", "program": "our DFT code", "values": {"magnetic order": "antiferromagnetic"}, "vCPU_hours": 0.38, "longest_run": "Our DFT code, PBEsol relaxation (4 atoms, 3,456 k-points, spin-polarised, 4 steps): 32 s on 16 vCPUs (Intel Xeon)"}, {"method": "PBEsol, among collinear orders", "program": "VASP 6.6.1", "values": {"magnetic order": "antiferromagnetic"}}, {"method": "revPBE, among collinear orders", "program": "our DFT code", "values": {"magnetic order": "antiferromagnetic"}, "vCPU_hours": 0.18, "longest_run": "Our DFT code, revPBE single point with band energies (8 atoms, 1,024 k-points, bands at 128 k-points, spin-polarised): 16 s on 16 vCPUs (AMD EPYC)"}, {"method": "RPBE, among collinear orders", "program": "our DFT code", "values": {"magnetic order": "antiferromagnetic"}, "vCPU_hours": 0.37, "longest_run": "Our DFT code, RPBE single point with band energies (8 atoms, 1,024 k-points, bands at 128 k-points, spin-polarised): 59 s on 16 vCPUs (Intel Xeon)"}], "GGAs with dispersion forces": [{"method": "BEEF-vdW, among collinear orders", "program": "VASP 6.6.1", "values": {"magnetic order": "antiferromagnetic"}}, {"method": "optB86b-vdW, among collinear orders", "program": "VASP 6.6.1", "values": {"magnetic order": "antiferromagnetic"}}, {"method": "optB88-vdW, among collinear orders", "program": "VASP 6.6.1", "values": {"magnetic order": "antiferromagnetic"}}, {"method": "PBE+D3, among collinear orders", "program": "our DFT code", "values": {"magnetic order": "antiferromagnetic"}, "vCPU_hours": 0.23, "longest_run": "Our DFT code, PBE+D3 single point with band energies (8 atoms, 1,000 k-points, bands at 121 k-points, spin-polarised): 34 s on 16 vCPUs (Intel Xeon)"}, {"method": "rev-vdW-DF2, among collinear orders", "program": "VASP 6.6.1", "values": {"magnetic order": "antiferromagnetic"}}, {"method": "revPBE+D3, among collinear orders", "program": "our DFT code", "values": {"magnetic order": "antiferromagnetic"}, "vCPU_hours": 0.39, "longest_run": "Our DFT code, revPBE+D3 single point with band energies (8 atoms, 1,728 k-points, bands at 121 k-points, spin-polarised): 53 s on 16 vCPUs (Intel Xeon)"}, {"method": "rVV10, among collinear orders", "program": "VASP 6.6.1", "values": {"magnetic order": "antiferromagnetic"}}, {"method": "vdW-DF-cx, among collinear orders", "program": "VASP 6.6.1", "values": {"magnetic order": "antiferromagnetic"}}, {"method": "vdW-DF2, among collinear orders", "program": "VASP 6.6.1", "values": {"magnetic order": "antiferromagnetic"}}, {"method": "vdW-DF3-opt2, among collinear orders", "program": "VASP 6.6.1", "values": {"magnetic order": "antiferromagnetic"}}], "meta-GGAs": [{"method": "LAK, among collinear orders", "program": "VASP 6.6.1", "values": {"magnetic order": "antiferromagnetic"}}, {"method": "r²SCAN+D3, among collinear orders", "program": "our DFT code", "values": {"magnetic order": "antiferromagnetic"}, "vCPU_hours": 0.17, "longest_run": "Our DFT code, r²SCAN+D3 single point (8 atoms, 448 k-points, spin-polarised): 16 s on 4 vCPUs (AMD EPYC)"}, {"method": "r²SCAN+D4, among collinear orders", "program": "our DFT code", "values": {"magnetic order": "antiferromagnetic"}, "vCPU_hours": 0.15, "longest_run": "Our DFT code, r²SCAN+D4 single point (8 atoms, 448 k-points, spin-polarised): 15 s on 4 vCPUs (AMD EPYC)"}, {"method": "r²SCAN+rVV10, among collinear orders", "program": "our DFT code", "values": {"magnetic order": "antiferromagnetic"}, "vCPU_hours": 0.33, "longest_run": "Our DFT code, r²SCAN+rVV10 single point with band energies (8 atoms, 448 k-points, bands at 128 k-points, spin-polarised): 44 s on 16 vCPUs (Intel Xeon)"}, {"method": "r²SCAN, among collinear orders", "program": "our DFT code", "values": {"magnetic order": "antiferromagnetic"}, "vCPU_hours": 0.19, "longest_run": "Our DFT code, r²SCAN single point (8 atoms, 432 k-points, spin-polarised): 21 s on 4 vCPUs (AMD EPYC)"}, {"method": "r²SCAN, among collinear orders", "program": "VASP 6.6.1", "values": {"magnetic order": "antiferromagnetic"}}, {"method": "r²SCAN, among collinear orders", "program": "ABINIT 10.8.3", "values": {"magnetic order": "antiferromagnetic"}}], "hybrid functionals": [{"method": "B3LYP, among a few collinear orders from r²SCAN's search", "program": "our DFT code", "qualified_as": {"magnetic order": "undecided"}, "values": {"magnetic order": "antiferromagnetic"}, "vCPU_hours": 8.3, "longest_run": "Our DFT code, B3LYP relaxation (8 atoms, 128 k-points, spin-polarised, 5 steps): 16 min on 16 vCPUs (Intel Xeon)"}, {"method": "HSE06+D3, among a few collinear orders from r²SCAN's search", "program": "our DFT code", "qualified_as": {"magnetic order": "undecided"}, "values": {"magnetic order": "antiferromagnetic"}, "vCPU_hours": 5.1, "longest_run": "Our DFT code, HSE06+D3 relaxation (8 atoms, 128 k-points, spin-polarised, 5 steps): 7.6 min on 16 vCPUs (AMD EPYC)"}, {"method": "HSE06, among a few collinear orders from r²SCAN's search", "program": "our DFT code", "qualified_as": {"magnetic order": "undecided"}, "values": {"magnetic order": "antiferromagnetic"}, "vCPU_hours": 7.2, "longest_run": "Our DFT code, HSE06 relaxation (8 atoms, 128 k-points, spin-polarised, 4 steps): 9.7 min on 16 vCPUs (Intel Xeon)"}, {"method": "HSEsol, among a few collinear orders from r²SCAN's search", "program": "our DFT code", "qualified_as": {"magnetic order": "undecided"}, "values": {"magnetic order": "antiferromagnetic"}, "vCPU_hours": 7.7, "longest_run": "Our DFT code, HSEsol relaxation (8 atoms, 128 k-points, spin-polarised, 4 steps): 14 min on 16 vCPUs (Intel Xeon)"}, {"method": "PBE0, among a few collinear orders from r²SCAN's search", "program": "our DFT code", "qualified_as": {"magnetic order": "undecided"}, "values": {"magnetic order": "antiferromagnetic"}, "vCPU_hours": 6.2, "longest_run": "Our DFT code, PBE0 relaxation (8 atoms, 128 k-points, spin-polarised, 4 steps): 7.4 min on 16 vCPUs (Intel Xeon)"}, {"method": "r²SCAN0, among a few collinear orders from r²SCAN's search", "program": "our DFT code", "qualified_as": {"magnetic order": "undecided"}, "values": {"magnetic order": "antiferromagnetic"}, "vCPU_hours": 7.8, "longest_run": "Our DFT code, r²SCAN0 relaxation (8 atoms, 128 k-points, spin-polarised, 4 steps): 14 min on 16 vCPUs (Intel Xeon)"}, {"method": "r²SCANh, among a few collinear orders from r²SCAN's search", "program": "our DFT code", "qualified_as": {"magnetic order": "undecided"}, "values": {"magnetic order": "antiferromagnetic"}, "vCPU_hours": 5.4, "longest_run": "Our DFT code, r²SCANh single point (8 atoms, 128 k-points, spin-polarised): 6.0 min on 16 vCPUs (Intel Xeon)"}]}, "without_a_value": [{"methods": ["SCAN in VASP"], "why": "Our set-up doesn't run it."}, {"methods": ["revTPSS in VASP"], "why": "Our set-up doesn't run it."}, {"methods": ["MS2 in VASP"], "why": "Our set-up doesn't run it."}, {"methods": ["r²SCAN-L in VASP"], "why": "Our set-up doesn't run it."}, {"methods": ["OFR2 in VASP"], "why": "Our set-up doesn't run it."}]}